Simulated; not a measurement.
{"formula": "MoO3", "space_group": "Pnma", "property": "cell", "units": {"volume": "Å³ per atom", "a": "Å", "b": "Å", "c": "Å"}, "notes": ["The measured volume is a single paper's, mostly at room temperature, and other papers' can differ from it by 1 or 2%.", "A calculated cell leaves out zero-point and thermal expansion, unless its method names them.", "The starting structure is a measured one from the Crystallography Open Database, with 16 atoms in the primitive cell.", "The ground states with a U are in PBE+U (U = 4.38 eV on Mo).", "A method without structure_from relaxed the crystal itself. Its time sums all of its runs on this crystal, with any search of magnetic orders. A method with structure_from starts from that ground state, whose runs its time leaves out, and so does one with relaxed_again_from, which then relaxes the crystal by its own method. Runs on elements and free atoms, which many crystals share, are mostly left out too. Machines differ, so like runs' times can differ severalfold. K-points are counted before symmetry."], "caution": "Some of these results are doubtful; see the notes after them.", "measured": [{"quantity": "volume", "value": 12.69, "conditions": "at an unlisted temperature", "source": "Sitepu, Powder Diffraction, 2009; COD 9014987"}, {"quantity": "a", "value": 13.86, "conditions": "at an unlisted temperature", "source": "Sitepu, Powder Diffraction, 2009; COD 9014987"}, {"quantity": "b", "value": 3.697, "conditions": "at an unlisted temperature", "source": "Sitepu, Powder Diffraction, 2009; COD 9014987"}, {"quantity": "c", "value": 3.962, "conditions": "at an unlisted temperature", "source": "Sitepu, Powder Diffraction, 2009; COD 9014987"}], "calculated": {"learned potentials": [{"method": "PET-MAD (a learned potential that was trained on r²SCAN), at its own relaxed structure and not DFT's", "program": "UPET 0.3.1; MACE 0.3.16; ASE 3.30", "calculation": "a look by learned potentials", "notes": ["If its parts are held together only weakly, the volume can be far off, since the energy then changes little with the gaps between them and no potential has dispersion."], "values": {"volume": 12.8}, "minus_measured": {"volume": 0.11}, "vCPU_hours": 1.8, "longest_run": "The learned potentials MACE-MPA-0, PET-MAD, PET-OMat and PET-OMATPES, relaxation in each (140 atoms): 7.3 min on 4 vCPUs (AMD EPYC)", "time_is_shared_with": ["PET-OMATPES"]}, {"method": "PET-OMATPES (a learned potential that was trained on r²SCAN), at its own relaxed structure and not DFT's", "program": "UPET 0.3.1; MACE 0.3.16; ASE 3.30", "calculation": "a look by learned potentials", "notes": ["If its parts are held together only weakly, the volume can be far off, since the energy then changes little with the gaps between them and no potential has dispersion."], "values": {"volume": 12.88}, "minus_measured": {"volume": 0.19}, "vCPU_hours": 1.8, "longest_run": "The learned potentials MACE-MPA-0, PET-MAD, PET-OMat and PET-OMATPES, relaxation in each (140 atoms): 7.3 min on 4 vCPUs (AMD EPYC)", "time_is_shared_with": ["PET-MAD"]}], "the local density approximation": [{"method": "LDA", "program": "our DFT code", "values": {"volume": 11.98, "a": 13.693, "b": 3.667, "c": 3.819}, "minus_measured": {"volume": -0.71, "a": -0.167, "b": -0.03, "c": -0.143}, "volume_above_measured_percent": -5.5, "vCPU_hours": 0.091, "longest_run": "Our DFT code, LDA relaxation (16 atoms, 50 k-points, 15 steps): 39 s on 4 vCPUs (AMD EPYC)"}], "GGAs": [{"method": "BLYP", "program": "our DFT code", "caution": "Some of these results are doubtful; see the notes after them.", "values": {"volume": 20.67}, "minus_measured": {"volume": 7.98}, "volume_above_measured_percent": 62.9, "vCPU_hours": 0.45, "longest_run": "Our DFT code, BLYP relaxation (16 atoms, 40 k-points, 33 steps): 3.5 min on 4 vCPUs (AMD EPYC)"}, {"method": "PBE", "program": "our DFT code", "caution": "Some of these results are doubtful; see the notes after them.", "values": {"volume": 15.22, "a": 16.795, "b": 3.68, "c": 3.94}, "minus_measured": {"volume": 2.53, "a": 2.935, "b": -0.017, "c": -0.022}, "volume_above_measured_percent": 20.0, "vCPU_hours": 0.19, "longest_run": "Our DFT code, PBE relaxation (16 atoms, 50 k-points, 31 steps): 86 s on 4 vCPUs (AMD EPYC)"}, {"method": "PBE", "program": "VASP 6.6.1", "caution": "Some of these results are doubtful; see the notes after them.", "values": {"volume": 15.18, "a": 16.741, "b": 3.684, "c": 3.94}, "minus_measured": {"volume": 2.49, "a": 2.881, "b": -0.013, "c": -0.022}, "volume_above_measured_percent": 19.7}, {"method": "PBEsol", "program": "our DFT code", "values": {"volume": 13.82, "a": 15.549, "b": 3.676, "c": 3.868}, "minus_measured": {"volume": 1.13, "a": 1.689, "b": -0.021, "c": -0.094}, "volume_above_measured_percent": 8.9, "vCPU_hours": 0.19, "longest_run": "Our DFT code, PBEsol relaxation (16 atoms, 50 k-points, 23 steps): 1.9 min on 4 vCPUs (AMD EPYC)"}, {"method": "PBEsol", "program": "VASP 6.6.1", "values": {"volume": 13.83, "a": 15.55, "b": 3.679, "c": 3.869}, "minus_measured": {"volume": 1.14, "a": 1.69, "b": -0.018, "c": -0.093}, "volume_above_measured_percent": 9.0}, {"method": "revPBE", "program": "our DFT code", "caution": "Some of these results are doubtful; see the notes after them.", "values": {"volume": 17.34, "a": 18.856, "b": 3.671, "c": 4.008}, "minus_measured": {"volume": 4.65, "a": 4.996, "b": -0.026, "c": 0.046}, "volume_above_measured_percent": 36.7, "vCPU_hours": 0.16, "longest_run": "Our DFT code, revPBE relaxation, unconverged (16 atoms, 50 k-points, 30 steps): 87 s on 4 vCPUs (AMD EPYC)"}, {"method": "RPBE", "program": "our DFT code", "caution": "Some of these results are doubtful; see the notes after them.", "values": {"volume": 16.81, "a": 18.209, "b": 3.659, "c": 4.037}, "minus_measured": {"volume": 4.12, "a": 4.349, "b": -0.038, "c": 0.075}, "volume_above_measured_percent": 32.5, "vCPU_hours": 0.18, "longest_run": "Our DFT code, RPBE relaxation (16 atoms, 50 k-points, 30 steps): 93 s on 4 vCPUs (AMD EPYC)"}], "GGAs with dispersion forces": [{"method": "BEEF-vdW", "program": "VASP 6.6.1", "values": {"volume": 14.36, "a": 15.521, "b": 3.677, "c": 4.027}, "minus_measured": {"volume": 1.67, "a": 1.661, "b": -0.02, "c": 0.065}, "volume_above_measured_percent": 13.2}, {"method": "optB86b-vdW", "program": "VASP 6.6.1", "values": {"volume": 12.77, "a": 14.132, "b": 3.699, "c": 3.909}, "minus_measured": {"volume": 0.08, "a": 0.272, "b": 0.002, "c": -0.053}, "volume_above_measured_percent": 0.6}, {"method": "optB88-vdW", "program": "VASP 6.6.1", "values": {"volume": 12.84, "a": 14.149, "b": 3.706, "c": 3.918}, "minus_measured": {"volume": 0.15, "a": 0.289, "b": 0.009, "c": -0.044}, "volume_above_measured_percent": 1.2}, {"method": "PBE+D3", "program": "our DFT code", "caution": "Some of these results are doubtful; see the notes after them.", "values": {"volume": 13.05, "a": 14.503, "b": 3.674, "c": 3.919}, "minus_measured": {"volume": 0.36, "a": 0.643, "b": -0.023, "c": -0.043}, "volume_above_measured_percent": 2.9, "vCPU_hours": 0.15, "longest_run": "Our DFT code, PBE+D3 relaxation, unconverged (16 atoms, 50 k-points, 30 steps): 74 s on 4 vCPUs (AMD EPYC)"}, {"method": "rev-vdW-DF2", "program": "VASP 6.6.1", "values": {"volume": 12.88, "a": 14.258, "b": 3.698, "c": 3.908}, "minus_measured": {"volume": 0.19, "a": 0.398, "b": 0.001, "c": -0.054}, "volume_above_measured_percent": 1.5}, {"method": "revPBE+D3", "program": "our DFT code", "caution": "Some of these results are doubtful; see the notes after them.", "values": {"volume": 12.8, "a": 14.138, "b": 3.674, "c": 3.943}, "minus_measured": {"volume": 0.11, "a": 0.278, "b": -0.023, "c": -0.019}, "volume_above_measured_percent": 0.9, "vCPU_hours": 0.17, "longest_run": "Our DFT code, revPBE+D3 relaxation, unconverged (16 atoms, 50 k-points, 30 steps): 77 s on 4 vCPUs (AMD EPYC)"}, {"method": "rVV10", "program": "VASP 6.6.1", "values": {"volume": 12.93, "a": 14.105, "b": 3.722, "c": 3.94}, "minus_measured": {"volume": 0.24, "a": 0.245, "b": 0.025, "c": -0.022}, "volume_above_measured_percent": 1.9}, {"method": "vdW-DF-cx", "program": "VASP 6.6.1", "values": {"volume": 12.94, "a": 14.394, "b": 3.695, "c": 3.894}, "minus_measured": {"volume": 0.25, "a": 0.534, "b": -0.002, "c": -0.068}, "volume_above_measured_percent": 2.0}, {"method": "vdW-DF2", "program": "VASP 6.6.1", "values": {"volume": 13.82, "a": 14.784, "b": 3.736, "c": 4.004}, "minus_measured": {"volume": 1.13, "a": 0.924, "b": 0.039, "c": 0.042}, "volume_above_measured_percent": 8.9}, {"method": "vdW-DF3-opt2", "program": "VASP 6.6.1", "values": {"volume": 12.71, "a": 14.108, "b": 3.697, "c": 3.898}, "minus_measured": {"volume": 0.02, "a": 0.248, "b": 0.0, "c": -0.064}, "volume_above_measured_percent": 0.2}], "meta-GGAs": [{"method": "LAK", "program": "VASP 6.6.1", "values": {"volume": 12.98, "a": 14.116, "b": 3.671, "c": 4.006}, "minus_measured": {"volume": 0.29, "a": 0.256, "b": -0.026, "c": 0.044}, "volume_above_measured_percent": 2.3}, {"method": "MS2", "program": "VASP 6.6.1", "values": {"volume": 13.56, "a": 15.109, "b": 3.675, "c": 3.908}, "minus_measured": {"volume": 0.87, "a": 1.249, "b": -0.022, "c": -0.054}, "volume_above_measured_percent": 6.9}, {"method": "revTPSS", "program": "VASP 6.6.1", "caution": "Some of these results are doubtful; see the notes after them.", "values": {"volume": 16.09, "a": 17.799, "b": 3.703, "c": 3.906}, "minus_measured": {"volume": 3.4, "a": 3.939, "b": 0.006, "c": -0.056}, "volume_above_measured_percent": 26.8}, {"method": "r²SCAN", "program": "our DFT code", "values": {"volume": 13.0, "a": 14.433, "b": 3.674, "c": 3.922}, "minus_measured": {"volume": 0.31, "a": 0.573, "b": -0.023, "c": -0.04}, "volume_above_measured_percent": 2.4, "vCPU_hours": 0.13, "longest_run": "Our DFT code, r²SCAN relaxation (16 atoms, 50 k-points, 12 steps): 46 s on 4 vCPUs (AMD EPYC)"}, {"method": "r²SCAN", "program": "VASP 6.6.1", "values": {"volume": 13.0, "a": 14.444, "b": 3.677, "c": 3.917}, "minus_measured": {"volume": 0.31, "a": 0.584, "b": -0.02, "c": -0.045}, "volume_above_measured_percent": 2.5}, {"method": "r²SCAN", "program": "ABINIT 10.8.3", "values": {"volume": 13.0, "a": 14.394, "b": 3.678, "c": 3.929}, "minus_measured": {"volume": 0.31, "a": 0.534, "b": -0.019, "c": -0.033}, "volume_above_measured_percent": 2.5}, {"method": "r²SCAN+D3", "program": "our DFT code", "caution": "Some of these results are doubtful; see the notes after them.", "values": {"volume": 12.54, "a": 13.953, "b": 3.675, "c": 3.912}, "minus_measured": {"volume": -0.15, "a": 0.093, "b": -0.022, "c": -0.05}, "volume_above_measured_percent": -1.2, "vCPU_hours": 0.23, "longest_run": "Our DFT code, r²SCAN+D3 relaxation (16 atoms, 50 k-points, 14 steps): 1.9 min on 4 vCPUs (AMD EPYC)"}, {"method": "r²SCAN+D4", "program": "our DFT code", "values": {"volume": 12.57, "a": 13.993, "b": 3.673, "c": 3.912}, "minus_measured": {"volume": -0.12, "a": 0.133, "b": -0.024, "c": -0.05}, "volume_above_measured_percent": -1.0, "vCPU_hours": 0.14, "longest_run": "Our DFT code, r²SCAN+D4 relaxation (16 atoms, 50 k-points, 13 steps): 59 s on 4 vCPUs (AMD EPYC)"}, {"method": "r²SCAN+rVV10", "program": "our DFT code", "values": {"volume": 12.36, "a": 13.766, "b": 3.677, "c": 3.907}, "minus_measured": {"volume": -0.33, "a": -0.094, "b": -0.02, "c": -0.055}, "volume_above_measured_percent": -2.6, "vCPU_hours": 0.4, "longest_run": "Our DFT code, r²SCAN+rVV10 relaxation (16 atoms, 50 k-points, 14 steps): 63 s on 16 vCPUs (AMD EPYC)"}, {"method": "SCAN", "program": "VASP 6.6.1", "values": {"volume": 12.97, "a": 14.432, "b": 3.672, "c": 3.917}, "minus_measured": {"volume": 0.28, "a": 0.572, "b": -0.025, "c": -0.045}, "volume_above_measured_percent": 2.2}], "functionals with a Hubbard U": [{"method": "PBE+U", "program": "our DFT code", "caution": "Some of these results are doubtful; see the notes after them.", "values": {"volume": 15.17, "a": 16.737, "b": 3.692, "c": 3.928}, "minus_measured": {"volume": 2.48, "a": 2.877, "b": -0.005, "c": -0.034}, "volume_above_measured_percent": 19.6, "vCPU_hours": 0.23, "longest_run": "Our DFT code, PBE+U relaxation (16 atoms, 50 k-points, 26 steps): 93 s on 4 vCPUs (AMD EPYC)"}], "hybrid functionals": [{"method": "B3LYP", "program": "our DFT code", "caution": "Some of these results are doubtful; see the notes after them.", "values": {"volume": 15.13, "a": 16.736, "b": 3.671, "c": 3.94}, "minus_measured": {"volume": 2.44, "a": 2.876, "b": -0.026, "c": -0.022}, "volume_above_measured_percent": 19.2, "vCPU_hours": 2.1, "longest_run": "Our DFT code, B3LYP relaxation (16 atoms, 30 k-points, 17 steps): 5.8 min on 16 vCPUs (AMD EPYC)"}, {"method": "HSE06", "program": "our DFT code", "caution": "Some of these results are doubtful; see the notes after them.", "values": {"volume": 14.6, "a": 16.368, "b": 3.652, "c": 3.908}, "minus_measured": {"volume": 1.91, "a": 2.508, "b": -0.045, "c": -0.054}, "volume_above_measured_percent": 15.1, "vCPU_hours": 2.1, "longest_run": "Our DFT code, HSE06 relaxation (16 atoms, 30 k-points, 15 steps): 5.7 min on 16 vCPUs (AMD EPYC)"}, {"method": "HSE06", "program": "VASP 6.6.1", "caution": "Some of these results are doubtful; see the notes after them.", "values": {"volume": 14.64, "a": 16.405, "b": 3.654, "c": 3.907}, "minus_measured": {"volume": 1.95, "a": 2.545, "b": -0.043, "c": -0.055}, "volume_above_measured_percent": 15.4}, {"method": "HSE06+D3", "program": "our DFT code", "caution": "Some of these results are doubtful; see the notes after them.", "values": {"volume": 12.57, "a": 14.159, "b": 3.653, "c": 3.889}, "minus_measured": {"volume": -0.12, "a": 0.299, "b": -0.044, "c": -0.073}, "volume_above_measured_percent": -0.9, "vCPU_hours": 1.5, "longest_run": "Our DFT code, HSE06+D3 relaxation (16 atoms, 30 k-points, 7 steps): 2.7 min on 16 vCPUs (AMD EPYC)"}, {"method": "HSEsol", "program": "our DFT code", "values": {"volume": 13.53, "a": 15.383, "b": 3.648, "c": 3.856}, "minus_measured": {"volume": 0.84, "a": 1.523, "b": -0.049, "c": -0.106}, "volume_above_measured_percent": 6.6, "vCPU_hours": 1.8, "longest_run": "Our DFT code, HSEsol relaxation (16 atoms, 30 k-points, 14 steps): 4.6 min on 16 vCPUs (AMD EPYC)"}, {"method": "PBE0", "program": "our DFT code", "caution": "Some of these results are doubtful; see the notes after them.", "values": {"volume": 14.62, "a": 16.38, "b": 3.653, "c": 3.91}, "minus_measured": {"volume": 1.93, "a": 2.52, "b": -0.044, "c": -0.052}, "volume_above_measured_percent": 15.3, "vCPU_hours": 2.0, "longest_run": "Our DFT code, PBE0 relaxation (16 atoms, 30 k-points, 15 steps): 5.5 min on 16 vCPUs (AMD EPYC)"}, {"method": "r²SCAN0", "program": "our DFT code", "values": {"volume": 12.89, "a": 14.474, "b": 3.65, "c": 3.903}, "minus_measured": {"volume": 0.2, "a": 0.614, "b": -0.047, "c": -0.059}, "volume_above_measured_percent": 1.6, "vCPU_hours": 1.3, "longest_run": "Our DFT code, r²SCAN0 relaxation (16 atoms, 30 k-points, 8 steps): 3.4 min on 16 vCPUs (AMD EPYC)"}, {"method": "r²SCANh", "program": "our DFT code", "values": {"volume": 12.96, "a": 14.461, "b": 3.663, "c": 3.915}, "minus_measured": {"volume": 0.27, "a": 0.601, "b": -0.034, "c": -0.047}, "volume_above_measured_percent": 2.2, "vCPU_hours": 0.87, "longest_run": "Our DFT code, r²SCANh relaxation (16 atoms, 30 k-points, 7 steps): 1.9 min on 16 vCPUs (AMD EPYC)"}]}, "without_a_value": [{"methods": ["AM05 in VASP"], "why": "It gave no result. The electrons did not reach self-consistency."}, {"methods": ["r²SCAN-L in VASP"], "why": "Our set-up doesn't run it."}, {"methods": ["OFR2 in VASP"], "why": "Our set-up doesn't run it."}], "notes_on_the_results": {"notes_on_several_methods": [{"methods": ["BLYP", "PBE", "revPBE", "RPBE", "revTPSS", "PBE+U", "B3LYP", "HSE06", "PBE0"], "note": "Its relaxation moved far from the starting structure, so its bonding may differ from the real crystal's."}, {"methods": ["BLYP", "revPBE", "RPBE", "revTPSS"], "note": "Its layers, chains or molecules are all but unbound in this functional, so its volume probably depends on where the relaxation stopped."}, {"methods": ["PBE+D3", "revPBE+D3", "r²SCAN+D3", "HSE06+D3"], "note": "D3's coefficients change steeply with this crystal's size, which may have given it a false cell, energy, modulus or magnetic order."}]}}